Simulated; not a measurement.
{"formula": "AlSb", "space_group": "F-43m", "property": "stiffness", "units": {"bulk modulus": "GPa", "isotropic shear modulus": "GPa", "elastic constant C₁₁": "GPa", "elastic constant C₁₂": "GPa", "elastic constant C₄₄": "GPa", "hardness": "GPa"}, "notes": ["Crystals usually soften as they warm, so a modulus that is measured at room temperature tends to lie below the true one at 0 K.", "A hardness depends on the load, and on the sample's defects and grain size.", "The starting structure is a measured one from the Crystallography Open Database, with 2 atoms in the primitive cell.", "A method without structure_from relaxed the crystal itself. Its time sums all of its runs on this crystal, with any search of magnetic orders. A method with structure_from starts from that ground state, whose runs its time leaves out, and so does one with relaxed_again_from, which then relaxes the crystal by its own method. Runs on elements and free atoms, which many crystals share, are mostly left out too. Machines differ, so like runs' times can differ severalfold. K-points are counted before symmetry."], "measured": [{"quantity": "bulk modulus", "value": 58.2, "conditions": "from the elastic constants, on a single crystal", "source": "quoted by Toher et al., arXiv:1611.05714, 2016"}, {"quantity": "isotropic shear modulus", "value": 31.9, "conditions": "from the elastic constants, on a single crystal", "source": "quoted by Toher et al., arXiv:1611.05714, 2016"}, {"quantity": "isotropic Poisson's ratio", "value": 0.268, "conditions": "from the elastic constants, on a single crystal", "source": "quoted by Toher et al., arXiv:1611.05714, 2016"}, {"quantity": "elastic constant C₁₁", "value": 87.7, "source": "quoted by Tanner et al., arXiv:1812.04560, 2018"}, {"quantity": "elastic constant C₁₂", "value": 43.4, "source": "quoted by Tanner et al., arXiv:1812.04560, 2018"}, {"quantity": "elastic constant C₄₄", "value": 40.8, "source": "quoted by Tanner et al., arXiv:1812.04560, 2018"}, {"quantity": "hardness", "value": 3.4, "conditions": "a Vickers hardness", "source": "quoted by Mazhnik and Oganov, Journal of Applied Physics, 2019"}], "calculated": {"learned potentials": [{"method": "PET-MAD, Reuss's bound at 300 K, on a structure that the potential relaxed and DFT didn't", "program": "the learned potential PET-MAD", "relaxed_again_from": "r²SCAN+rVV10", "calculation": "quasi-harmonic phonons in a learned potential", "values": {"bulk modulus": 50.3}, "details": {"bulk modulus": "and 51.0 at 0 K without vibrations"}, "minus_measured": {"bulk modulus": -7.9}, "vCPU_hours": 0.047, "longest_run": "The learned potential PET-MAD, relaxation, and quasi-harmonic phonons in supercells (2-atom unit cell): 28 s on 4 vCPUs (AMD EPYC)"}, {"method": "PET-OMAD, Reuss's bound at 300 K, on a structure that the potential relaxed and DFT didn't", "program": "the learned potential PET-OMAD", "relaxed_again_from": "r²SCAN+rVV10", "calculation": "quasi-harmonic phonons in a learned potential", "values": {"bulk modulus": 51.1}, "details": {"bulk modulus": "and 51.6 at 0 K without vibrations"}, "minus_measured": {"bulk modulus": -7.1}, "vCPU_hours": 0.036, "longest_run": "The learned potential PET-OMAD, relaxation, and quasi-harmonic phonons in supercells (2-atom unit cell): 22 s on 4 vCPUs (AMD EPYC)"}, {"method": "PET-OMat, Reuss's bound at 300 K, on a structure that the potential relaxed and DFT didn't", "program": "the learned potential PET-OMat", "relaxed_again_from": "r²SCAN+rVV10", "calculation": "quasi-harmonic phonons in a learned potential", "values": {"bulk modulus": 47.7}, "details": {"bulk modulus": "and 48.9 at 0 K without vibrations"}, "minus_measured": {"bulk modulus": -10.5}, "vCPU_hours": 0.042, "longest_run": "The learned potential PET-OMat, relaxation, and quasi-harmonic phonons in supercells (2-atom unit cell): 29 s on 4 vCPUs (AMD EPYC)"}], "the local density approximation": [{"method": "LDA", "program": "our DFT code", "structure_from": "LDA", "calculation": "small strains", "values": {"bulk modulus": 56.5, "isotropic shear modulus": 30.3, "isotropic Poisson's ratio": 0.272, "elastic constant C₁₁": 84.4, "elastic constant C₁₂": 42.5, "elastic constant C₄₄": 38.8}, "minus_measured": {"bulk modulus": -1.7, "isotropic shear modulus": -1.6, "isotropic Poisson's ratio": 0.004, "elastic constant C₁₁": -3.3, "elastic constant C₁₂": -0.9, "elastic constant C₄₄": -2.0}, "vCPU_hours": 0.0078, "longest_run": "Our DFT code, LDA relaxation in a fixed cell for the elastic constants (2 atoms, 7×7×7 k-mesh, 3 steps): 4 s on 4 vCPUs (Intel Xeon)"}], "GGAs": [{"method": "AM05", "program": "VASP 6.6.1", "structure_from": "AM05", "calculation": "small strains", "values": {"bulk modulus": 52.6, "isotropic shear modulus": 29.8, "isotropic Poisson's ratio": 0.262, "elastic constant C₁₁": 80.5, "elastic constant C₁₂": 38.6, "elastic constant C₄₄": 37.8}, "minus_measured": {"bulk modulus": -5.6, "isotropic shear modulus": -2.1, "isotropic Poisson's ratio": -0.006, "elastic constant C₁₁": -7.2, "elastic constant C₁₂": -4.8, "elastic constant C₄₄": -3.0}}, {"method": "BLYP", "program": "our DFT code", "structure_from": "BLYP", "calculation": "small strains", "values": {"bulk modulus": 42.4, "isotropic shear modulus": 29.3, "isotropic Poisson's ratio": 0.219, "elastic constant C₁₁": 70.6, "elastic constant C₁₂": 28.3, "elastic constant C₄₄": 36.4}, "minus_measured": {"bulk modulus": -15.8, "isotropic shear modulus": -2.6, "isotropic Poisson's ratio": -0.049, "elastic constant C₁₁": -17.1, "elastic constant C₁₂": -15.1, "elastic constant C₄₄": -4.4}, "vCPU_hours": 0.022, "longest_run": "Our DFT code, BLYP relaxation in a fixed cell for the elastic constants (2 atoms, 9×9×9 k-mesh, 3 steps): 10 s on 4 vCPUs (Intel Xeon)"}, {"method": "PBE", "program": "our DFT code", "structure_from": "PBE", "calculation": "small strains", "values": {"bulk modulus": 49.3, "isotropic shear modulus": 29.1, "isotropic Poisson's ratio": 0.254, "elastic constant C₁₁": 76.7, "elastic constant C₁₂": 35.6, "elastic constant C₄₄": 36.8}, "minus_measured": {"bulk modulus": -8.9, "isotropic shear modulus": -2.8, "isotropic Poisson's ratio": -0.014, "elastic constant C₁₁": -11.0, "elastic constant C₁₂": -7.8, "elastic constant C₄₄": -4.0}, "vCPU_hours": 0.0078, "longest_run": "Our DFT code, PBE relaxation in a fixed cell for the elastic constants (2 atoms, 7×7×7 k-mesh, 3 steps): 4 s on 4 vCPUs (Intel Xeon)"}, {"method": "PBEsol", "program": "our DFT code", "structure_from": "PBEsol", "calculation": "small strains", "values": {"bulk modulus": 53.8, "isotropic shear modulus": 29.1, "isotropic Poisson's ratio": 0.271, "elastic constant C₁₁": 80.8, "elastic constant C₁₂": 40.3, "elastic constant C₄₄": 37.1}, "minus_measured": {"bulk modulus": -4.4, "isotropic shear modulus": -2.8, "isotropic Poisson's ratio": 0.003, "elastic constant C₁₁": -6.9, "elastic constant C₁₂": -3.1, "elastic constant C₄₄": -3.7}, "vCPU_hours": 0.0089, "longest_run": "Our DFT code, PBEsol relaxation in a fixed cell for the elastic constants (2 atoms, 7×7×7 k-mesh, 3 steps): 4 s on 4 vCPUs (Intel Xeon)"}, {"method": "PBEsol, Reuss's bound at 300 K, on the crystal relaxed again in that", "program": "Our DFT code; the learned potential PET-OMAD; the learned potential PET-MAD; the learned potential PET-OMat", "relaxed_again_from": "r²SCAN+rVV10", "calculation": "quasi-harmonic phonons", "notes": ["Learned potentials only chose its wavevectors and screened its stability."], "values": {"bulk modulus": 52.9}, "details": {"bulk modulus": "and 54.0 at 0 K without vibrations"}, "minus_measured": {"bulk modulus": -5.3}, "vCPU_hours": 0.81, "longest_run": "Our DFT code, PBEsol single point (12 atoms, 72 k-points): 22 s on 4 vCPUs (Intel Xeon)"}, {"method": "revPBE", "program": "our DFT code", "structure_from": "revPBE", "calculation": "small strains", "values": {"bulk modulus": 47.0, "isotropic shear modulus": 28.9, "isotropic Poisson's ratio": 0.245, "elastic constant C₁₁": 74.5, "elastic constant C₁₂": 33.2, "elastic constant C₄₄": 36.3}, "minus_measured": {"bulk modulus": -11.2, "isotropic shear modulus": -3.0, "isotropic Poisson's ratio": -0.023, "elastic constant C₁₁": -13.2, "elastic constant C₁₂": -10.2, "elastic constant C₄₄": -4.5}, "vCPU_hours": 0.0089, "longest_run": "Our DFT code, revPBE relaxation in a fixed cell for the elastic constants (2 atoms, 7×7×7 k-mesh, 3 steps): 4 s on 4 vCPUs (Intel Xeon)"}, {"method": "RPBE", "program": "our DFT code", "structure_from": "RPBE", "calculation": "small strains", "values": {"bulk modulus": 46.1, "isotropic shear modulus": 28.9, "isotropic Poisson's ratio": 0.241, "elastic constant C₁₁": 73.7, "elastic constant C₁₂": 32.3, "elastic constant C₄₄": 36.2}, "minus_measured": {"bulk modulus": -12.1, "isotropic shear modulus": -3.0, "isotropic Poisson's ratio": -0.027, "elastic constant C₁₁": -14.0, "elastic constant C₁₂": -11.1, "elastic constant C₄₄": -4.6}, "vCPU_hours": 0.0089, "longest_run": "Our DFT code, RPBE relaxation in a fixed cell for the elastic constants (2 atoms, 7×7×7 k-mesh, 3 steps): 4 s on 4 vCPUs (Intel Xeon)"}], "GGAs with dispersion forces": [{"method": "BEEF-vdW", "program": "VASP 6.6.1", "structure_from": "BEEF-vdW", "calculation": "small strains", "values": {"bulk modulus": 47.8, "isotropic shear modulus": 29.1, "isotropic Poisson's ratio": 0.247, "elastic constant C₁₁": 75.2, "elastic constant C₁₂": 34.0, "elastic constant C₄₄": 36.6}, "minus_measured": {"bulk modulus": -10.4, "isotropic shear modulus": -2.8, "isotropic Poisson's ratio": -0.021, "elastic constant C₁₁": -12.5, "elastic constant C₁₂": -9.4, "elastic constant C₄₄": -4.2}}, {"method": "optB86b-vdW", "program": "VASP 6.6.1", "structure_from": "optB86b-vdW", "calculation": "small strains", "values": {"bulk modulus": 52.6, "isotropic shear modulus": 29.3, "isotropic Poisson's ratio": 0.265, "elastic constant C₁₁": 79.5, "elastic constant C₁₂": 39.2, "elastic constant C₄₄": 37.6}, "minus_measured": {"bulk modulus": -5.6, "isotropic shear modulus": -2.6, "isotropic Poisson's ratio": -0.003, "elastic constant C₁₁": -8.2, "elastic constant C₁₂": -4.2, "elastic constant C₄₄": -3.2}}, {"method": "optB88-vdW", "program": "VASP 6.6.1", "structure_from": "optB88-vdW", "calculation": "small strains", "values": {"bulk modulus": 49.7, "isotropic shear modulus": 29.5, "isotropic Poisson's ratio": 0.252, "elastic constant C₁₁": 77.0, "elastic constant C₁₂": 36.1, "elastic constant C₄₄": 37.7}, "minus_measured": {"bulk modulus": -8.5, "isotropic shear modulus": -2.4, "isotropic Poisson's ratio": -0.016, "elastic constant C₁₁": -10.7, "elastic constant C₁₂": -7.3, "elastic constant C₄₄": -3.1}}, {"method": "PBE+D3", "program": "our DFT code", "structure_from": "PBE+D3", "calculation": "small strains", "values": {"bulk modulus": 54.3, "isotropic shear modulus": 29.5, "isotropic Poisson's ratio": 0.27, "elastic constant C₁₁": 81.3, "elastic constant C₁₂": 40.8, "elastic constant C₄₄": 38.0}, "minus_measured": {"bulk modulus": -3.9, "isotropic shear modulus": -2.4, "isotropic Poisson's ratio": 0.002, "elastic constant C₁₁": -6.4, "elastic constant C₁₂": -2.6, "elastic constant C₄₄": -2.8}, "vCPU_hours": 0.0078, "longest_run": "Our DFT code, PBE+D3 relaxation in a fixed cell for the elastic constants (2 atoms, 7×7×7 k-mesh, 3 steps): 4 s on 4 vCPUs (Intel Xeon)"}, {"method": "rev-vdW-DF2", "program": "VASP 6.6.1", "structure_from": "rev-vdW-DF2", "calculation": "small strains", "values": {"bulk modulus": 51.0, "isotropic shear modulus": 29.2, "isotropic Poisson's ratio": 0.26, "elastic constant C₁₁": 77.8, "elastic constant C₁₂": 37.6, "elastic constant C₄₄": 37.5}, "minus_measured": {"bulk modulus": -7.2, "isotropic shear modulus": -2.7, "isotropic Poisson's ratio": -0.008, "elastic constant C₁₁": -9.9, "elastic constant C₁₂": -5.8, "elastic constant C₄₄": -3.3}}, {"method": "revPBE+D3", "program": "our DFT code", "structure_from": "revPBE+D3", "calculation": "small strains", "values": {"bulk modulus": 56.7, "isotropic shear modulus": 29.7, "isotropic Poisson's ratio": 0.277, "elastic constant C₁₁": 83.2, "elastic constant C₁₂": 43.4, "elastic constant C₄₄": 38.7}, "minus_measured": {"bulk modulus": -1.5, "isotropic shear modulus": -2.2, "isotropic Poisson's ratio": 0.009, "elastic constant C₁₁": -4.5, "elastic constant C₁₂": 0.0, "elastic constant C₄₄": -2.1}, "vCPU_hours": 0.0078, "longest_run": "Our DFT code, revPBE+D3 relaxation in a fixed cell for the elastic constants (2 atoms, 7×7×7 k-mesh, 3 steps): 4 s on 4 vCPUs (Intel Xeon)"}, {"method": "rVV10", "program": "VASP 6.6.1", "structure_from": "rVV10", "calculation": "small strains", "values": {"bulk modulus": 49.1, "isotropic shear modulus": 28.3, "isotropic Poisson's ratio": 0.259, "elastic constant C₁₁": 75.3, "elastic constant C₁₂": 36.1, "elastic constant C₄₄": 36.1}, "minus_measured": {"bulk modulus": -9.1, "isotropic shear modulus": -3.6, "isotropic Poisson's ratio": -0.009, "elastic constant C₁₁": -12.4, "elastic constant C₁₂": -7.3, "elastic constant C₄₄": -4.7}}, {"method": "vdW-DF-cx", "program": "VASP 6.6.1", "structure_from": "vdW-DF-cx", "calculation": "small strains", "values": {"bulk modulus": 53.9, "isotropic shear modulus": 29.1, "isotropic Poisson's ratio": 0.271, "elastic constant C₁₁": 80.4, "elastic constant C₁₂": 40.6, "elastic constant C₄₄": 37.5}, "minus_measured": {"bulk modulus": -4.3, "isotropic shear modulus": -2.8, "isotropic Poisson's ratio": 0.003, "elastic constant C₁₁": -7.3, "elastic constant C₁₂": -2.8, "elastic constant C₄₄": -3.3}}, {"method": "vdW-DF2", "program": "VASP 6.6.1", "structure_from": "vdW-DF2", "calculation": "small strains", "values": {"bulk modulus": 41.0, "isotropic shear modulus": 27.5, "isotropic Poisson's ratio": 0.226, "elastic constant C₁₁": 67.1, "elastic constant C₁₂": 28.0, "elastic constant C₄₄": 34.5}, "minus_measured": {"bulk modulus": -17.2, "isotropic shear modulus": -4.4, "isotropic Poisson's ratio": -0.042, "elastic constant C₁₁": -20.6, "elastic constant C₁₂": -15.4, "elastic constant C₄₄": -6.3}}, {"method": "vdW-DF3-opt2", "program": "VASP 6.6.1", "structure_from": "vdW-DF3-opt2", "calculation": "small strains", "values": {"bulk modulus": 51.5, "isotropic shear modulus": 29.3, "isotropic Poisson's ratio": 0.261, "elastic constant C₁₁": 78.3, "elastic constant C₁₂": 38.1, "elastic constant C₄₄": 37.6}, "minus_measured": {"bulk modulus": -6.7, "isotropic shear modulus": -2.6, "isotropic Poisson's ratio": -0.007, "elastic constant C₁₁": -9.4, "elastic constant C₁₂": -5.3, "elastic constant C₄₄": -3.2}}], "meta-GGAs": [{"method": "LAK", "program": "VASP 6.6.1", "structure_from": "LAK", "calculation": "small strains", "values": {"bulk modulus": 52.2, "isotropic shear modulus": 33.7, "isotropic Poisson's ratio": 0.234, "elastic constant C₁₁": 84.3, "elastic constant C₁₂": 36.1, "elastic constant C₄₄": 42.2}, "minus_measured": {"bulk modulus": -6.0, "isotropic shear modulus": 1.8, "isotropic Poisson's ratio": -0.034, "elastic constant C₁₁": -3.4, "elastic constant C₁₂": -7.3, "elastic constant C₄₄": 1.4}}, {"method": "MS2", "program": "VASP 6.6.1", "structure_from": "MS2", "calculation": "small strains", "values": {"bulk modulus": 55.4, "isotropic shear modulus": 32.1, "isotropic Poisson's ratio": 0.257, "elastic constant C₁₁": 85.4, "elastic constant C₁₂": 40.4, "elastic constant C₄₄": 40.6}, "minus_measured": {"bulk modulus": -2.8, "isotropic shear modulus": 0.2, "isotropic Poisson's ratio": -0.011, "elastic constant C₁₁": -2.3, "elastic constant C₁₂": -3.0, "elastic constant C₄₄": -0.2}}, {"method": "OFR2", "program": "VASP 6.6.1", "structure_from": "OFR2", "calculation": "small strains", "values": {"bulk modulus": 56.5, "isotropic shear modulus": 30.9, "isotropic Poisson's ratio": 0.269, "elastic constant C₁₁": 85.2, "elastic constant C₁₂": 42.2, "elastic constant C₄₄": 39.4}, "minus_measured": {"bulk modulus": -1.7, "isotropic shear modulus": -1.0, "isotropic Poisson's ratio": 0.001, "elastic constant C₁₁": -2.5, "elastic constant C₁₂": -1.2, "elastic constant C₄₄": -1.4}}, {"method": "revTPSS", "program": "VASP 6.6.1", "structure_from": "revTPSS", "calculation": "small strains", "values": {"bulk modulus": 53.6, "isotropic shear modulus": 29.6, "isotropic Poisson's ratio": 0.267, "elastic constant C₁₁": 80.9, "elastic constant C₁₂": 40.0, "elastic constant C₄₄": 37.9}, "minus_measured": {"bulk modulus": -4.6, "isotropic shear modulus": -2.3, "isotropic Poisson's ratio": -0.001, "elastic constant C₁₁": -6.8, "elastic constant C₁₂": -3.4, "elastic constant C₄₄": -2.9}}, {"method": "r²SCAN", "program": "our DFT code", "structure_from": "r²SCAN", "calculation": "small strains", "values": {"bulk modulus": 55.7, "isotropic shear modulus": 32.6, "isotropic Poisson's ratio": 0.255, "elastic constant C₁₁": 86.2, "elastic constant C₁₂": 40.5, "elastic constant C₄₄": 41.3}, "minus_measured": {"bulk modulus": -2.5, "isotropic shear modulus": 0.7, "isotropic Poisson's ratio": -0.013, "elastic constant C₁₁": -1.5, "elastic constant C₁₂": -2.9, "elastic constant C₄₄": 0.5}, "vCPU_hours": 0.016, "longest_run": "Our DFT code, r²SCAN relaxation in a fixed cell for the elastic constants (2 atoms, 7×7×7 k-mesh, 3 steps): 7 s on 4 vCPUs (Intel Xeon)"}, {"method": "r²SCAN", "program": "VASP 6.6.1", "structure_from": "r²SCAN", "calculation": "small strains", "values": {"bulk modulus": 55.5, "isotropic shear modulus": 32.7, "isotropic Poisson's ratio": 0.254, "elastic constant C₁₁": 86.1, "elastic constant C₁₂": 40.2, "elastic constant C₄₄": 41.4}, "minus_measured": {"bulk modulus": -2.7, "isotropic shear modulus": 0.8, "isotropic Poisson's ratio": -0.014, "elastic constant C₁₁": -1.6, "elastic constant C₁₂": -3.2, "elastic constant C₄₄": 0.6}}, {"method": "r²SCAN+D3", "program": "our DFT code", "structure_from": "r²SCAN+D3", "calculation": "small strains", "values": {"bulk modulus": 57.6, "isotropic shear modulus": 32.8, "isotropic Poisson's ratio": 0.261, "elastic constant C₁₁": 88.0, "elastic constant C₁₂": 42.4, "elastic constant C₄₄": 41.9}, "minus_measured": {"bulk modulus": -0.6, "isotropic shear modulus": 0.9, "isotropic Poisson's ratio": -0.007, "elastic constant C₁₁": 0.3, "elastic constant C₁₂": -1.0, "elastic constant C₄₄": 1.1}, "vCPU_hours": 0.016, "longest_run": "Our DFT code, r²SCAN+D3 relaxation in a fixed cell for the elastic constants (2 atoms, 7×7×7 k-mesh, 3 steps): 7 s on 4 vCPUs (Intel Xeon)"}, {"method": "r²SCAN+D4", "program": "our DFT code", "structure_from": "r²SCAN+D4", "calculation": "small strains", "values": {"bulk modulus": 57.1, "isotropic shear modulus": 32.7, "isotropic Poisson's ratio": 0.259, "elastic constant C₁₁": 87.5, "elastic constant C₁₂": 41.9, "elastic constant C₄₄": 41.7}, "minus_measured": {"bulk modulus": -1.1, "isotropic shear modulus": 0.8, "isotropic Poisson's ratio": -0.009, "elastic constant C₁₁": -0.2, "elastic constant C₁₂": -1.5, "elastic constant C₄₄": 0.9}, "vCPU_hours": 0.019, "longest_run": "Our DFT code, r²SCAN+D4 relaxation in a fixed cell for the elastic constants (2 atoms, 7×7×7 k-mesh, 3 steps): 7 s on 4 vCPUs (Intel Xeon)"}, {"method": "r²SCAN+rVV10", "program": "our DFT code", "structure_from": "r²SCAN+rVV10", "calculation": "small strains", "values": {"bulk modulus": 57.3, "isotropic shear modulus": 32.3, "isotropic Poisson's ratio": 0.263, "elastic constant C₁₁": 87.2, "elastic constant C₁₂": 42.4, "elastic constant C₄₄": 41.2}, "minus_measured": {"bulk modulus": -0.9, "isotropic shear modulus": 0.4, "isotropic Poisson's ratio": -0.005, "elastic constant C₁₁": -0.5, "elastic constant C₁₂": -1.0, "elastic constant C₄₄": 0.4}, "vCPU_hours": 0.036, "longest_run": "Our DFT code, r²SCAN+rVV10 relaxation in a fixed cell for the elastic constants (2 atoms, 7×7×7 k-mesh, 3 steps): 16 s on 4 vCPUs (Intel Xeon)"}, {"method": "r²SCAN+rVV10, Reuss's bound at 300 K", "program": "Our DFT code; the learned potential PET-OMAD; the learned potential PET-MAD; the learned potential PET-OMat", "structure_from": "r²SCAN+rVV10", "calculation": "quasi-harmonic phonons", "notes": ["Learned potentials only chose its wavevectors and screened its stability."], "values": {"bulk modulus": 56.3}, "details": {"bulk modulus": "and 57.5 at 0 K without vibrations"}, "minus_measured": {"bulk modulus": -1.9}, "vCPU_hours": 10, "longest_run": "Our DFT code, r²SCAN+rVV10 single point (12 atoms, 72 k-points): 1.9 min on 16 vCPUs (Intel Xeon)"}, {"method": "SCAN", "program": "VASP 6.6.1", "structure_from": "SCAN", "calculation": "small strains", "values": {"bulk modulus": 56.1, "isotropic shear modulus": 32.7, "isotropic Poisson's ratio": 0.256, "elastic constant C₁₁": 86.3, "elastic constant C₁₂": 41.0, "elastic constant C₄₄": 41.7}, "minus_measured": {"bulk modulus": -2.1, "isotropic shear modulus": 0.8, "isotropic Poisson's ratio": -0.012, "elastic constant C₁₁": -1.4, "elastic constant C₁₂": -2.4, "elastic constant C₄₄": 0.9}}], "hybrid functionals": [{"method": "B3LYP", "program": "our DFT code", "structure_from": "B3LYP", "calculation": "small strains in a hybrid", "notes": ["Our DFT code strained the relaxed crystal in B3LYP. Its stresses are corrected for a coarse k-mesh by runs of r²SCAN."], "values": {"bulk modulus": 49.9, "isotropic shear modulus": 33.5, "isotropic Poisson's ratio": 0.225, "elastic constant C₁₁": 82.0, "elastic constant C₁₂": 33.8, "elastic constant C₄₄": 41.9}, "minus_measured": {"bulk modulus": -8.3, "isotropic shear modulus": 1.6, "isotropic Poisson's ratio": -0.043, "elastic constant C₁₁": -5.7, "elastic constant C₁₂": -9.6, "elastic constant C₄₄": 1.1}, "vCPU_hours": 0.27, "longest_run": "Our DFT code, B3LYP relaxation in a fixed cell for the elastic constants (2 atoms, 5×5×5 k-mesh, 3 steps): 33 s on 16 vCPUs (AMD EPYC)"}, {"method": "HSE06", "program": "our DFT code", "structure_from": "HSE06", "calculation": "small strains in HSE06", "notes": ["Our DFT code strained the relaxed crystal in HSE06. Its stresses are corrected for a coarse k-mesh by runs of r²SCAN."], "values": {"bulk modulus": 56.0, "isotropic shear modulus": 33.0, "isotropic Poisson's ratio": 0.254, "elastic constant C₁₁": 87.1, "elastic constant C₁₂": 40.5, "elastic constant C₄₄": 41.8}, "minus_measured": {"bulk modulus": -2.2, "isotropic shear modulus": 1.1, "isotropic Poisson's ratio": -0.014, "elastic constant C₁₁": -0.6, "elastic constant C₁₂": -2.9, "elastic constant C₄₄": 1.0}, "vCPU_hours": 0.3, "longest_run": "Our DFT code, HSE06 relaxation in a fixed cell for the elastic constants (2 atoms, 5×5×5 k-mesh, 3 steps): 46 s on 16 vCPUs (Intel Xeon)"}, {"method": "HSE06+D3", "program": "our DFT code", "structure_from": "HSE06+D3", "calculation": "small strains in HSE06", "notes": ["Our DFT code strained the relaxed crystal in HSE06+D3. Its stresses are corrected for a coarse k-mesh by runs of r²SCAN+rVV10."], "values": {"bulk modulus": 61.9, "isotropic shear modulus": 33.7, "isotropic Poisson's ratio": 0.27, "elastic constant C₁₁": 92.5, "elastic constant C₁₂": 46.6, "elastic constant C₄₄": 43.5}, "minus_measured": {"bulk modulus": 3.7, "isotropic shear modulus": 1.8, "isotropic Poisson's ratio": 0.002, "elastic constant C₁₁": 4.8, "elastic constant C₁₂": 3.2, "elastic constant C₄₄": 2.7}, "vCPU_hours": 0.19, "longest_run": "Our DFT code, HSE06+D3 relaxation in a fixed cell for the elastic constants (2 atoms, 5×5×5 k-mesh, 3 steps): 17 s on 16 vCPUs (Intel Xeon)"}, {"method": "HSEsol", "program": "our DFT code", "structure_from": "HSEsol", "calculation": "small strains in a hybrid", "notes": ["Our DFT code strained the relaxed crystal in HSEsol. Its stresses are corrected for a coarse k-mesh by runs of r²SCAN."], "values": {"bulk modulus": 58.8, "isotropic shear modulus": 33.1, "isotropic Poisson's ratio": 0.263, "elastic constant C₁₁": 89.6, "elastic constant C₁₂": 43.4, "elastic constant C₄₄": 42.0}, "minus_measured": {"bulk modulus": 0.6, "isotropic shear modulus": 1.2, "isotropic Poisson's ratio": -0.005, "elastic constant C₁₁": 1.9, "elastic constant C₁₂": 0.0, "elastic constant C₄₄": 1.2}, "vCPU_hours": 0.2, "longest_run": "Our DFT code, HSEsol relaxation in a fixed cell for the elastic constants (2 atoms, 5×5×5 k-mesh, 3 steps): 18 s on 16 vCPUs (AMD EPYC)"}, {"method": "PBE0", "program": "our DFT code", "structure_from": "PBE0", "calculation": "small strains in a hybrid", "notes": ["Our DFT code strained the relaxed crystal in PBE0. Its stresses are corrected for a coarse k-mesh by runs of r²SCAN."], "values": {"bulk modulus": 56.8, "isotropic shear modulus": 33.3, "isotropic Poisson's ratio": 0.255, "elastic constant C₁₁": 88.1, "elastic constant C₁₂": 41.2, "elastic constant C₄₄": 42.1}, "minus_measured": {"bulk modulus": -1.4, "isotropic shear modulus": 1.4, "isotropic Poisson's ratio": -0.013, "elastic constant C₁₁": 0.4, "elastic constant C₁₂": -2.2, "elastic constant C₄₄": 1.3}, "vCPU_hours": 0.27, "longest_run": "Our DFT code, PBE0 relaxation in a fixed cell for the elastic constants (2 atoms, 5×5×5 k-mesh, 3 steps): 34 s on 16 vCPUs (AMD EPYC)"}, {"method": "r²SCAN0", "program": "our DFT code", "structure_from": "r²SCAN0", "calculation": "small strains in a hybrid", "notes": ["Our DFT code strained the relaxed crystal in r²SCAN0. Its stresses are corrected for a coarse k-mesh by runs of r²SCAN."], "values": {"bulk modulus": 59.9, "isotropic shear modulus": 35.1, "isotropic Poisson's ratio": 0.255, "elastic constant C₁₁": 92.7, "elastic constant C₁₂": 43.5, "elastic constant C₄₄": 44.5}, "minus_measured": {"bulk modulus": 1.7, "isotropic shear modulus": 3.2, "isotropic Poisson's ratio": -0.013, "elastic constant C₁₁": 5.0, "elastic constant C₁₂": 0.1, "elastic constant C₄₄": 3.7}, "vCPU_hours": 0.34, "longest_run": "Our DFT code, r²SCAN0 relaxation in a fixed cell for the elastic constants (2 atoms, 5×5×5 k-mesh, 3 steps): 42 s on 16 vCPUs (AMD EPYC)"}, {"method": "r²SCANh", "program": "our DFT code", "structure_from": "r²SCANh", "calculation": "small strains in a hybrid", "notes": ["Our DFT code strained the relaxed crystal in r²SCANh. Its stresses are corrected for a coarse k-mesh by runs of r²SCAN."], "values": {"bulk modulus": 57.4, "isotropic shear modulus": 33.7, "isotropic Poisson's ratio": 0.254, "elastic constant C₁₁": 88.8, "elastic constant C₁₂": 41.6, "elastic constant C₄₄": 42.8}, "minus_measured": {"bulk modulus": -0.8, "isotropic shear modulus": 1.8, "isotropic Poisson's ratio": -0.014, "elastic constant C₁₁": 1.1, "elastic constant C₁₂": -1.8, "elastic constant C₄₄": 2.0}, "vCPU_hours": 0.33, "longest_run": "Our DFT code, r²SCANh relaxation in a fixed cell for the elastic constants (2 atoms, 5×5×5 k-mesh, 3 steps): 45 s on 16 vCPUs (AMD EPYC)"}], "the RPA": [{"method": "RPA", "program": "VASP 6.6.1; our DFT code", "structure_from": "r²SCAN+rVV10", "calculation": "the RPA on the bulk modulus", "uncertainty_of_the_calculation": {"bulk modulus": 3.3}, "values": {"bulk modulus": 57.5}, "minus_measured": {"bulk modulus": -0.7}}], "quantum Monte Carlo and coupled clusters": [{"method": "AFQMC, under hydrostatic pressure", "program": "Our DFT code; VASP 6.6.1", "structure_from": "r²SCAN+rVV10", "calculation": "AFQMC on the volume", "qualified_as": {"bulk modulus": "in a supercell of 8 atoms, carried to the infinite crystal by the RPA"}, "uncertainty_of_the_calculation": {"bulk modulus": 5.0}, "notes": ["Our DFT code calculated the energy by auxiliary-field quantum Monte Carlo (AFQMC) at 26.42, 29.20 and 32.27 Å³ per atom, in a supercell of 8 atoms at one k-point, with a basis made from PBEsol's orbitals. VASP carried it to the infinite crystal by the random-phase approximation (RPA) on Hartree–Fock orbitals."], "values": {"bulk modulus": 61.4}, "minus_measured": {"bulk modulus": 3.2}}]}}